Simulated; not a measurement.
{"formula": "CaBi2", "space_group": "Cmcm", "property": "sound and Debye temperature", "units": {"Debye temperature": "K"}, "notes": ["The starting structure is a measured one from the Crystallography Open Database, with 6 atoms in the primitive cell.", "A method without structure_from relaxed the crystal itself. Its time sums all of its runs on this crystal, with any search of magnetic orders. A method with structure_from starts from that ground state, whose runs its time leaves out, and so does one with relaxed_again_from, which then relaxes the crystal by its own method. Runs on elements and free atoms, which many crystals share, are mostly left out too. Machines differ, so like runs' times can differ severalfold. K-points are counted before symmetry."], "notes_on_several_methods": [{"methods": ["HSE06+D3, from the polycrystal's moduli", "HSE06, from the polycrystal's moduli", "HSEsol, from the polycrystal's moduli", "PBE0, from the polycrystal's moduli", "r²SCAN0, from the polycrystal's moduli", "r²SCANh, from the polycrystal's moduli"], "note": "Those differ slightly, which adds to the error of any difference between the runs, and can by itself fail a check."}], "measured": [{"quantity": "Debye temperature", "value": 157, "conditions": "from the low-temperature heat capacity, on a single crystal", "source": "Winiarski et al., arXiv:1607.07603, 2016"}], "calculated": {"the local density approximation": [{"method": "LDA, from the elastic constants", "program": "our DFT code", "structure_from": "LDA", "calculation": "Christoffel's equation for sound", "values": {"Debye temperature": 173}, "minus_measured": {"Debye temperature": 16}, "vCPU_hours": 2.0, "longest_run": "Our DFT code, LDA relaxation in a fixed cell for the elastic constants (6 atoms, 15×15×15 k-mesh, 4 steps): 2.6 min on 16 vCPUs (Intel Xeon)"}], "GGAs": [{"method": "AM05, from the elastic constants", "program": "VASP 6.6.1", "structure_from": "AM05", "calculation": "Christoffel's equation for sound", "values": {"Debye temperature": 168}, "minus_measured": {"Debye temperature": 11}}, {"method": "PBE, from the elastic constants", "program": "our DFT code", "structure_from": "PBE", "calculation": "Christoffel's equation for sound", "values": {"Debye temperature": 155}, "minus_measured": {"Debye temperature": -2}, "vCPU_hours": 1.6, "longest_run": "Our DFT code, PBE relaxation in a fixed cell for the elastic constants (6 atoms, 2,940 k-points, 7 steps): 78 s on 16 vCPUs (AMD EPYC)"}, {"method": "PBEsol, from the elastic constants", "program": "our DFT code", "structure_from": "PBEsol", "calculation": "Christoffel's equation for sound", "values": {"Debye temperature": 168}, "minus_measured": {"Debye temperature": 11}, "vCPU_hours": 1.9, "longest_run": "Our DFT code, PBEsol relaxation in a fixed cell for the elastic constants (6 atoms, 2,940 k-points, 6 steps): 2.7 min on 16 vCPUs (Intel Xeon)"}, {"method": "revPBE, from the elastic constants", "program": "our DFT code", "structure_from": "revPBE", "calculation": "Christoffel's equation for sound", "values": {"Debye temperature": 148}, "minus_measured": {"Debye temperature": -9}, "vCPU_hours": 2.4, "longest_run": "Our DFT code, revPBE relaxation in a fixed cell for the elastic constants (6 atoms, 2,940 k-points, 5 steps): 3.1 min on 16 vCPUs (Intel Xeon)"}, {"method": "RPBE, from the elastic constants", "program": "our DFT code", "structure_from": "RPBE", "calculation": "Christoffel's equation for sound", "values": {"Debye temperature": 145}, "minus_measured": {"Debye temperature": -12}, "vCPU_hours": 2.4, "longest_run": "Our DFT code, RPBE relaxation in a fixed cell for the elastic constants (6 atoms, 2,940 k-points, 9 steps): 1.9 min on 16 vCPUs (AMD EPYC)"}], "GGAs with dispersion forces": [{"method": "BEEF-vdW, from the elastic constants", "program": "VASP 6.6.1", "structure_from": "BEEF-vdW", "calculation": "Christoffel's equation for sound", "values": {"Debye temperature": 146}, "minus_measured": {"Debye temperature": -11}}, {"method": "optB86b-vdW, from the elastic constants", "program": "VASP 6.6.1", "structure_from": "optB86b-vdW", "calculation": "Christoffel's equation for sound", "values": {"Debye temperature": 164}, "minus_measured": {"Debye temperature": 7}}, {"method": "optB88-vdW, from the elastic constants", "program": "VASP 6.6.1", "structure_from": "optB88-vdW", "calculation": "Christoffel's equation for sound", "values": {"Debye temperature": 156}, "minus_measured": {"Debye temperature": -1}}, {"method": "PBE+D3, from the elastic constants", "program": "our DFT code", "structure_from": "PBE+D3", "calculation": "Christoffel's equation for sound", "values": {"Debye temperature": 171}, "minus_measured": {"Debye temperature": 14}, "vCPU_hours": 1.6, "longest_run": "Our DFT code, PBE+D3 relaxation in a fixed cell for the elastic constants (6 atoms, 15×15×15 k-mesh, 5 steps): 81 s on 16 vCPUs (AMD EPYC)"}, {"method": "rev-vdW-DF2, from the elastic constants", "program": "VASP 6.6.1", "structure_from": "rev-vdW-DF2", "calculation": "Christoffel's equation for sound", "values": {"Debye temperature": 162}, "minus_measured": {"Debye temperature": 5}}, {"method": "revPBE+D3, from the elastic constants", "program": "our DFT code", "structure_from": "revPBE+D3", "calculation": "Christoffel's equation for sound", "values": {"Debye temperature": 177}, "minus_measured": {"Debye temperature": 20}, "vCPU_hours": 1.6, "longest_run": "Our DFT code, revPBE+D3 relaxation in a fixed cell for the elastic constants (6 atoms, 15×15×15 k-mesh, 5 steps): 80 s on 16 vCPUs (AMD EPYC)"}, {"method": "rVV10, from the elastic constants", "program": "VASP 6.6.1", "structure_from": "rVV10", "calculation": "Christoffel's equation for sound", "values": {"Debye temperature": 150}, "minus_measured": {"Debye temperature": -7}}, {"method": "vdW-DF-cx, from the elastic constants", "program": "VASP 6.6.1", "structure_from": "vdW-DF-cx", "calculation": "Christoffel's equation for sound", "values": {"Debye temperature": 169}, "minus_measured": {"Debye temperature": 12}}, {"method": "vdW-DF3-opt2, from the elastic constants", "program": "VASP 6.6.1", "structure_from": "vdW-DF3-opt2", "calculation": "Christoffel's equation for sound", "values": {"Debye temperature": 163}, "minus_measured": {"Debye temperature": 6}}], "meta-GGAs": [{"method": "MS2, from the elastic constants", "program": "VASP 6.6.1", "structure_from": "MS2", "calculation": "Christoffel's equation for sound", "values": {"Debye temperature": 170}, "minus_measured": {"Debye temperature": 13}}, {"method": "revTPSS, from the elastic constants", "program": "VASP 6.6.1", "structure_from": "revTPSS", "calculation": "Christoffel's equation for sound", "values": {"Debye temperature": 170}, "minus_measured": {"Debye temperature": 13}}, {"method": "r²SCAN+D3, from the elastic constants", "program": "our DFT code", "structure_from": "r²SCAN+D3", "calculation": "Christoffel's equation for sound", "values": {"Debye temperature": 164}, "minus_measured": {"Debye temperature": 7}, "vCPU_hours": 3.3, "longest_run": "Our DFT code, r²SCAN+D3 relaxation in a fixed cell for the elastic constants (6 atoms, 2,940 k-points, 9 steps): 3.1 min on 16 vCPUs (AMD EPYC)"}, {"method": "r²SCAN+rVV10, from the elastic constants", "program": "our DFT code", "structure_from": "r²SCAN+rVV10", "calculation": "Christoffel's equation for sound", "values": {"Debye temperature": 162}, "minus_measured": {"Debye temperature": 5}, "vCPU_hours": 4.0, "H100_GPU_hours": 0.014, "longest_run": "Our DFT code, r²SCAN+rVV10 relaxation in a fixed cell for the elastic constants (6 atoms, 2,940 k-points, 5 steps): 4.2 min on 16 vCPUs (AMD EPYC)"}, {"method": "r²SCAN, from the elastic constants", "program": "our DFT code", "structure_from": "r²SCAN", "calculation": "Christoffel's equation for sound", "values": {"Debye temperature": 152}, "minus_measured": {"Debye temperature": -5}, "vCPU_hours": 8.1, "longest_run": "Our DFT code, r²SCAN relaxation in a fixed cell for the elastic constants (6 atoms, 2,940 k-points, 13 steps): 4.8 min on 16 vCPUs (AMD EPYC)"}, {"method": "r²SCAN, from the elastic constants", "program": "VASP 6.6.1", "structure_from": "r²SCAN", "calculation": "Christoffel's equation for sound", "values": {"Debye temperature": 151}, "minus_measured": {"Debye temperature": -6}}, {"method": "SCAN, from the elastic constants", "program": "VASP 6.6.1", "structure_from": "SCAN", "calculation": "Christoffel's equation for sound", "values": {"Debye temperature": 167}, "minus_measured": {"Debye temperature": 10}}], "hybrid functionals": [{"method": "HSE06+D3, from the polycrystal's moduli", "program": "our DFT code", "structure_from": "HSE06+D3", "calculation": "small strains in HSE06", "notes": ["Our DFT code strained the relaxed crystal in HSE06+D3. Its stresses are corrected for a coarse k-mesh by runs of r²SCAN+rVV10."], "values": {"Debye temperature": 188}, "minus_measured": {"Debye temperature": 31}, "vCPU_hours": 14, "longest_run": "Our DFT code, HSE06+D3 relaxation in a fixed cell for the elastic constants (6 atoms, 100 k-points, 5 steps): 3.9 min on 16 vCPUs (AMD EPYC)", "notes_on_the_results": {"notes": ["With 189 k-points on the coarse mesh in place of 100, the bulk and shear moduli are 50.5 and 26.8 GPa, and single strains' stiffnesses move by up to 2%."]}}, {"method": "HSE06, from the polycrystal's moduli", "program": "our DFT code", "structure_from": "HSE06", "calculation": "small strains in HSE06", "notes": ["Our DFT code strained the relaxed crystal in HSE06. Its stresses are corrected for a coarse k-mesh by runs of r²SCAN."], "values": {"Debye temperature": 159}, "minus_measured": {"Debye temperature": 2}, "vCPU_hours": 20, "longest_run": "Our DFT code, HSE06 relaxation in a fixed cell for the elastic constants (6 atoms, 100 k-points, 6 steps): 10 min on 16 vCPUs (Intel Xeon)", "notes_on_the_results": {"notes": ["With 189 k-points on the coarse mesh in place of 100, the bulk and shear moduli are 39.8 and 18.7 GPa, and single strains' stiffnesses move by up to 6%."]}}, {"method": "HSEsol, from the polycrystal's moduli", "program": "our DFT code", "structure_from": "HSEsol", "calculation": "small strains in a hybrid", "notes": ["Our DFT code strained the relaxed crystal in HSEsol. Its stresses are corrected for a coarse k-mesh by runs of r²SCAN."], "values": {"Debye temperature": 168}, "minus_measured": {"Debye temperature": 11}, "vCPU_hours": 18, "longest_run": "Our DFT code, HSEsol relaxation in a fixed cell for the elastic constants (6 atoms, 100 k-points, 5 steps): 7.9 min on 16 vCPUs (Intel Xeon)", "notes_on_the_results": {"notes": ["With 189 k-points on the coarse mesh in place of 100, the bulk and shear moduli are 44.3 and 21.3 GPa, and single strains' stiffnesses move by up to 6%."]}}, {"method": "PBE0, from the polycrystal's moduli", "program": "our DFT code", "structure_from": "PBE0", "calculation": "small strains in a hybrid", "notes": ["Our DFT code strained the relaxed crystal in PBE0. Its stresses are corrected for a coarse k-mesh by runs of r²SCAN.", "With unscreened exchange a metal's shear constants may be further off."], "values": {"Debye temperature": 150}, "minus_measured": {"Debye temperature": -7}, "vCPU_hours": 22, "longest_run": "Our DFT code, PBE0 relaxation in a fixed cell for the elastic constants (6 atoms, 100 k-points, 11 steps): 8.5 min on 16 vCPUs (AMD EPYC)", "notes_on_the_results": {"notes": ["With 189 k-points on the coarse mesh in place of 100, the bulk and shear moduli are 41.2 and 17.2 GPa, and single strains' stiffnesses move by up to 21%."]}}, {"method": "r²SCAN0, from the polycrystal's moduli", "program": "our DFT code", "structure_from": "r²SCAN0", "calculation": "small strains in a hybrid", "notes": ["Our DFT code strained the relaxed crystal in r²SCAN0. Its stresses are corrected for a coarse k-mesh by runs of r²SCAN.", "With unscreened exchange a metal's shear constants may be further off."], "values": {"Debye temperature": 150}, "minus_measured": {"Debye temperature": -7}, "vCPU_hours": 22, "longest_run": "Our DFT code, r²SCAN0 relaxation in a fixed cell for the elastic constants (6 atoms, 100 k-points, 10 steps): 14 min on 16 vCPUs (Intel Xeon)", "notes_on_the_results": {"notes": ["With 189 k-points on the coarse mesh in place of 100, the bulk and shear moduli are 41.5 and 16.0 GPa, and single strains' stiffnesses move by up to 8%."]}}, {"method": "r²SCANh, from the polycrystal's moduli", "program": "our DFT code", "structure_from": "r²SCANh", "calculation": "small strains in a hybrid", "notes": ["Our DFT code strained the relaxed crystal in r²SCANh. Its stresses are corrected for a coarse k-mesh by runs of r²SCAN.", "With unscreened exchange a metal's shear constants may be further off."], "values": {"Debye temperature": 155}, "minus_measured": {"Debye temperature": -2}, "vCPU_hours": 18, "longest_run": "Our DFT code, r²SCANh relaxation in a fixed cell for the elastic constants (6 atoms, 100 k-points, 5 steps): 8.6 min on 16 vCPUs (Intel Xeon)", "notes_on_the_results": {"notes": ["With 189 k-points on the coarse mesh in place of 100, the bulk and shear moduli are 40.3 and 17.6 GPa, and single strains' stiffnesses move by up to 5%."]}}]}, "without_a_value": [{"methods": ["small strains in a hybrid, on B3LYP in our DFT code"], "why": "It ran, and gave no value of this that we count. Its report says: There are no elastic constants in B3LYP. A strained cell's energy doesn't fit a stress that is linear in the strain, as happens near an instability. That was in r²SCAN at B3LYP's lattice, where the cells are first relaxed, so none was run in B3LYP."}, {"methods": ["Christoffel's equation for sound, on BLYP in our DFT code"], "why": "It ran, and gave no value of this that we count. Its report says: Sound, from the elastic constants by our DFT code's BLYP: not settled. Two cells with opposite strains lie on average 1.88 meV per atom lower than they would if their stress were linear in the strain, so the stresses give no reliable elastic constants. That happens where a strain of that size tips the atoms towards another arrangement."}, {"methods": ["Christoffel's equation for sound, on r²SCAN+D4 in our DFT code"], "why": "It ran, and gave no value of this that we count. Its report says: Sound, from the elastic constants by our DFT code's r²SCAN+D4: not settled. By the program dftd4, D4's coefficients change steeply with the strain, as they do at a step in that term, so the stresses give no reliable elastic constants."}, {"methods": ["Christoffel's equation for sound, on vdW-DF2 in VASP"], "why": "It ran, and gave no value of this that we count. Its report says: Sound, from the elastic constants by VASP's vdW-DF2: not settled. Two cells with opposite strains lie on average 1.41 meV per atom lower than they would if their stress were linear in the strain, so the stresses give no reliable elastic constants. That happens where a strain of that size tips the atoms towards another arrangement."}, {"methods": ["Christoffel's equation for sound, on LAK in VASP"], "why": "It ran, and gave no value of this that we count. Its report says: Sound, from the elastic constants by VASP's LAK: not settled. Two cells with opposite strains lie on average 4.54 meV per atom lower than they would if their stress were linear in the strain, so the stresses give no reliable elastic constants. That happens where a strain of that size tips the atoms towards another arrangement."}, {"methods": ["Christoffel's equation for sound, on OFR2 in VASP"], "why": "It ran, and gave no value of this that we count. Its report says: Sound, from the elastic constants by VASP's OFR2: not settled, since a strained cell's calculation failed."}]}